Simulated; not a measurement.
{"formula": "Be", "space_group": "P6_3/mmc", "property": "heat capacity and entropy", "units": {"heat capacity": "J/(K·mol of atoms)", "standard entropy": "J/(K·mol of atoms)"}, "notes": ["A measured heat capacity is at constant pressure, and so tends to lie above one at constant volume. It also includes any share of the spins and of the conduction electrons.", "A measured entropy includes any share of the spins and of the conduction electrons, and what expansion adds, which a value at a fixed volume leaves out.", "The starting structure is a measured one from the Crystallography Open Database, with 2 atoms in the primitive cell.", "A method without structure_from relaxed the crystal itself. Its time sums all of its runs on this crystal, with any search of magnetic orders. A method with structure_from starts from that ground state, whose runs its time leaves out, and so does one with relaxed_again_from, which then relaxes the crystal by its own method. Runs on elements and free atoms, which many crystals share, are mostly left out too. Machines differ, so like runs' times can differ severalfold. K-points are counted before symmetry."], "measured": [{"quantity": "heat capacity", "value": 16.4, "conditions": "at 298 K, from a thermochemical table", "source": "quoted by the CRC Handbook of Chemistry and Physics, 2000"}, {"quantity": "standard entropy", "value": 9.5, "conditions": "at 298 K, from a thermochemical table", "source": "quoted by the CRC Handbook of Chemistry and Physics, 2000"}], "calculated": {"learned potentials": [{"method": "PET-MAD", "program": "the learned potential PET-MAD", "relaxed_again_from": "r²SCAN", "calculation": "harmonic phonons in a learned potential", "qualified_as": {"heat capacity": "harmonic, at constant volume, on a structure that the potential relaxed and DFT didn't, at 298 K", "standard entropy": "harmonic, on a structure that the potential relaxed and DFT didn't, at 298 K"}, "values": {"heat capacity": 15.5, "standard entropy": 8.81}, "minus_measured": {"heat capacity": -0.9, "standard entropy": -0.69}, "vCPU_hours": 0.019, "longest_run": "phonopy, phonon spectrum and thermal properties from given force constants (2 atoms): 1 s on 4 vCPUs (Intel Xeon)"}, {"method": "PET-MAD, quasi-harmonic to first order, at constant pressure, on a structure that the potential relaxed and DFT didn't, at 300 K", "program": "the learned potential PET-MAD", "relaxed_again_from": "r²SCAN", "calculation": "quasi-harmonic phonons in a learned potential", "values": {"heat capacity": 15.9}, "minus_measured": {"heat capacity": -0.5}, "vCPU_hours": 0.052, "longest_run": "The learned potential PET-MAD, relaxation, and quasi-harmonic phonons in supercells (2-atom unit cell): 36 s on 4 vCPUs (Intel Xeon)"}, {"method": "PET-OMAD", "program": "the learned potential PET-OMAD", "relaxed_again_from": "r²SCAN", "calculation": "harmonic phonons in a learned potential", "qualified_as": {"heat capacity": "harmonic, at constant volume, on a structure that the potential relaxed and DFT didn't, at 298 K", "standard entropy": "harmonic, on a structure that the potential relaxed and DFT didn't, at 298 K"}, "values": {"heat capacity": 15.6, "standard entropy": 9.14}, "minus_measured": {"heat capacity": -0.8, "standard entropy": -0.36}, "vCPU_hours": 0.013, "longest_run": "phonopy, phonon spectrum and thermal properties from given force constants (2 atoms): 1 s on 4 vCPUs (Intel Xeon)"}, {"method": "PET-OMAD, quasi-harmonic to first order, at constant pressure, on a structure that the potential relaxed and DFT didn't, at 300 K", "program": "the learned potential PET-OMAD", "relaxed_again_from": "r²SCAN", "calculation": "quasi-harmonic phonons in a learned potential", "values": {"heat capacity": 16.4}, "minus_measured": {"heat capacity": 0.0}, "vCPU_hours": 0.039, "longest_run": "The learned potential PET-OMAD, relaxation, and quasi-harmonic phonons in supercells (2-atom unit cell): 22 s on 4 vCPUs (Intel Xeon)"}, {"method": "PET-OMat", "program": "the learned potential PET-OMat", "relaxed_again_from": "r²SCAN", "calculation": "harmonic phonons in a learned potential", "qualified_as": {"heat capacity": "harmonic, at constant volume, on a structure that the potential relaxed and DFT didn't, at 298 K", "standard entropy": "harmonic, on a structure that the potential relaxed and DFT didn't, at 298 K"}, "values": {"heat capacity": 15.6, "standard entropy": 9.27}, "minus_measured": {"heat capacity": -0.8, "standard entropy": -0.23}, "vCPU_hours": 0.019, "longest_run": "phonopy, phonon spectrum and thermal properties from given force constants (2 atoms): 1 s on 4 vCPUs (Intel Xeon)"}, {"method": "PET-OMat, quasi-harmonic to first order, at constant pressure, on a structure that the potential relaxed and DFT didn't, at 300 K", "program": "the learned potential PET-OMat", "relaxed_again_from": "r²SCAN", "calculation": "quasi-harmonic phonons in a learned potential", "values": {"heat capacity": 17.6}, "minus_measured": {"heat capacity": 1.2}, "vCPU_hours": 0.033, "longest_run": "The learned potential PET-OMat, relaxation, and quasi-harmonic phonons in supercells (2-atom unit cell): 21 s on 4 vCPUs (Intel Xeon)"}], "GGAs": [{"method": "PBEsol", "program": "dft", "relaxed_again_from": "r²SCAN", "calculation": "harmonic phonons", "qualified_as": {"heat capacity": "harmonic, at constant volume, at 298 K, on the crystal relaxed again in that", "standard entropy": "harmonic, at 298 K, on the crystal relaxed again in that"}, "values": {"heat capacity": 15.4, "standard entropy": 8.86}, "minus_measured": {"heat capacity": -1.0, "standard entropy": -0.64}, "vCPU_hours": 6.5, "longest_run": "PBEsol single point (16 atoms, 3,072 k-points): 37 s on 16 vCPUs (Intel Xeon)"}, {"method": "PBEsol, quasi-harmonic to first order, at constant pressure, with the electrons' part, if any, at 300 K, on the crystal relaxed again in that", "program": "The DFT code; the learned potential PET-OMAD; the learned potential PET-MAD; the learned potential PET-OMat", "relaxed_again_from": "r²SCAN", "calculation": "quasi-harmonic phonons", "notes": ["Learned potentials only chose its wavevectors and screened its stability."], "values": {"heat capacity": 16.0}, "minus_measured": {"heat capacity": -0.4}, "vCPU_hours": 0.16, "longest_run": "PBEsol relaxation (2 atoms, 15,979 k-points, 4 steps): 10 s on 4 vCPUs (Intel Xeon)"}], "meta-GGAs": [{"method": "r²SCAN", "program": "dft", "structure_from": "r²SCAN", "calculation": "harmonic phonons", "qualified_as": {"heat capacity": "harmonic, at constant volume, at 298 K", "standard entropy": "harmonic, at 298 K"}, "values": {"heat capacity": 15.2, "standard entropy": 8.57}, "minus_measured": {"heat capacity": -1.2, "standard entropy": -0.93}, "vCPU_hours": 4.1, "longest_run": "r²SCAN single point (12 atoms, 3,600 k-points): 34 s on 16 vCPUs (Intel Xeon)"}, {"method": "r²SCAN, quasi-harmonic to first order, at constant pressure, with the electrons' part, if any, at 300 K", "program": "The DFT code; the learned potential PET-OMAD; the learned potential PET-MAD; the learned potential PET-OMat", "structure_from": "r²SCAN", "calculation": "quasi-harmonic phonons", "notes": ["Learned potentials only chose its wavevectors and screened its stability."], "values": {"heat capacity": 15.7}, "minus_measured": {"heat capacity": -0.7}, "vCPU_hours": 0.26, "longest_run": "r²SCAN single point (8 atoms, 480 k-points): 18 s on 4 vCPUs (Intel Xeon)"}]}}